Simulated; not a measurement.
{"formula": "PtHg", "space_group": "P4/mmm", "property": "cell", "units": {"volume": "Å³ per atom", "a": "Å", "c": "Å"}, "notes": ["The measured volume is a single paper's, mostly at room temperature, and other papers' can differ from it by 1 or 2%.", "A calculated cell leaves out zero-point and thermal expansion, unless its method names them.", "The starting structure is a measured one from the Crystallography Open Database, with 2 atoms in the primitive cell.", "A method without structure_from relaxed the crystal itself. Its time sums all of its runs on this crystal, with any search of magnetic orders. A method with structure_from starts from that ground state, whose runs its time leaves out, and so does one with relaxed_again_from, which then relaxes the crystal by its own method. Runs on elements and free atoms, which many crystals share, are mostly left out too. Machines differ, so like runs' times can differ severalfold. K-points are counted before symmetry."], "measured": [{"quantity": "volume", "value": 16.88, "conditions": "at an unlisted temperature", "source": "Monatshefte für Chemie 84, 692, 1953; COD 1523215"}, {"quantity": "a", "value": 2.971, "conditions": "at an unlisted temperature", "source": "Monatshefte für Chemie 84, 692, 1953; COD 1523215"}, {"quantity": "c", "value": 3.825, "conditions": "at an unlisted temperature", "source": "Monatshefte für Chemie 84, 692, 1953; COD 1523215"}], "calculated": {"the local density approximation": [{"method": "LDA", "program": "our DFT code", "values": {"volume": 16.74, "a": 2.952, "c": 3.841}, "minus_measured": {"volume": -0.14, "a": -0.019, "c": 0.016}, "volume_above_measured_percent": -0.9, "vCPU_hours": 0.052, "longest_run": "Our DFT code, LDA relaxation (2 atoms, 2,592 k-points, 5 steps): 12 s on 4 vCPUs (Intel Xeon)"}], "GGAs": [{"method": "AM05", "program": "VASP 6.6.1", "values": {"volume": 17.09, "a": 2.974, "c": 3.863}, "minus_measured": {"volume": 0.21, "a": 0.003, "c": 0.038}, "volume_above_measured_percent": 1.2}, {"method": "BLYP", "program": "our DFT code", "values": {"volume": 19.49, "a": 3.105, "c": 4.042}, "minus_measured": {"volume": 2.61, "a": 0.134, "c": 0.217}, "volume_above_measured_percent": 15.4, "vCPU_hours": 0.05, "longest_run": "Our DFT code, BLYP relaxation (2 atoms, 2,592 k-points, 5 steps): 13 s on 4 vCPUs (Intel Xeon)"}, {"method": "PBE", "program": "our DFT code", "values": {"volume": 18.07, "a": 3.031, "c": 3.934}, "minus_measured": {"volume": 1.19, "a": 0.06, "c": 0.109}, "volume_above_measured_percent": 7.0, "vCPU_hours": 0.047, "longest_run": "Our DFT code, PBE relaxation (2 atoms, 5,632 k-points, 6 steps): 11 s on 4 vCPUs (AMD EPYC)"}, {"method": "PBEsol", "program": "our DFT code", "values": {"volume": 17.16, "a": 2.976, "c": 3.874}, "minus_measured": {"volume": 0.28, "a": 0.005, "c": 0.049}, "volume_above_measured_percent": 1.6, "vCPU_hours": 0.056, "longest_run": "Our DFT code, PBEsol relaxation (2 atoms, 5,808 k-points, 5 steps): 14 s on 4 vCPUs (Intel Xeon)"}, {"method": "revPBE", "program": "our DFT code", "values": {"volume": 18.41, "a": 3.05, "c": 3.958}, "minus_measured": {"volume": 1.53, "a": 0.079, "c": 0.133}, "volume_above_measured_percent": 9.0, "vCPU_hours": 0.056, "longest_run": "Our DFT code, revPBE relaxation (2 atoms, 5,632 k-points, 5 steps): 13 s on 4 vCPUs (Intel Xeon)"}, {"method": "RPBE", "program": "our DFT code", "values": {"volume": 18.55, "a": 3.058, "c": 3.967}, "minus_measured": {"volume": 1.67, "a": 0.087, "c": 0.142}, "volume_above_measured_percent": 9.9, "vCPU_hours": 0.049, "longest_run": "Our DFT code, RPBE relaxation (2 atoms, 5,400 k-points, 5 steps): 13 s on 4 vCPUs (Intel Xeon)"}], "GGAs with dispersion forces": [{"method": "BEEF-vdW", "program": "VASP 6.6.1", "values": {"volume": 18.69, "a": 3.065, "c": 3.979}, "minus_measured": {"volume": 1.81, "a": 0.094, "c": 0.154}, "volume_above_measured_percent": 10.7}, {"method": "optB86b-vdW", "program": "VASP 6.6.1", "values": {"volume": 17.64, "a": 2.997, "c": 3.926}, "minus_measured": {"volume": 0.76, "a": 0.026, "c": 0.101}, "volume_above_measured_percent": 4.5}, {"method": "optB88-vdW", "program": "VASP 6.6.1", "values": {"volume": 18.13, "a": 3.027, "c": 3.957}, "minus_measured": {"volume": 1.25, "a": 0.056, "c": 0.132}, "volume_above_measured_percent": 7.4}, {"method": "PBE+D3", "program": "our DFT code", "values": {"volume": 17.4, "a": 2.988, "c": 3.896}, "minus_measured": {"volume": 0.52, "a": 0.017, "c": 0.071}, "volume_above_measured_percent": 3.1, "vCPU_hours": 0.053, "longest_run": "Our DFT code, PBE+D3 relaxation (2 atoms, 5,808 k-points, 6 steps): 13 s on 4 vCPUs (AMD EPYC)"}, {"method": "rev-vdW-DF2", "program": "VASP 6.6.1", "values": {"volume": 17.71, "a": 3.002, "c": 3.931}, "minus_measured": {"volume": 0.83, "a": 0.031, "c": 0.106}, "volume_above_measured_percent": 4.9}, {"method": "revPBE+D3", "program": "our DFT code", "values": {"volume": 17.11, "a": 2.97, "c": 3.878}, "minus_measured": {"volume": 0.23, "a": -0.001, "c": 0.053}, "volume_above_measured_percent": 1.3, "vCPU_hours": 0.048, "longest_run": "Our DFT code, revPBE+D3 relaxation (2 atoms, 2,592 k-points, 5 steps): 12 s on 4 vCPUs (AMD EPYC)"}, {"method": "rVV10", "program": "VASP 6.6.1", "values": {"volume": 18.71, "a": 3.06, "c": 3.996}, "minus_measured": {"volume": 1.83, "a": 0.089, "c": 0.171}, "volume_above_measured_percent": 10.8}, {"method": "vdW-DF-cx", "program": "VASP 6.6.1", "values": {"volume": 17.3, "a": 2.985, "c": 3.883}, "minus_measured": {"volume": 0.42, "a": 0.014, "c": 0.058}, "volume_above_measured_percent": 2.5}, {"method": "vdW-DF2", "program": "VASP 6.6.1", "values": {"volume": 20.56, "a": 3.159, "c": 4.119}, "minus_measured": {"volume": 3.68, "a": 0.188, "c": 0.294}, "volume_above_measured_percent": 21.8}, {"method": "vdW-DF3-opt2", "program": "VASP 6.6.1", "values": {"volume": 17.64, "a": 2.998, "c": 3.927}, "minus_measured": {"volume": 0.76, "a": 0.027, "c": 0.102}, "volume_above_measured_percent": 4.5}], "meta-GGAs": [{"method": "LAK", "program": "VASP 6.6.1", "values": {"volume": 19.11, "a": 3.092, "c": 3.998}, "minus_measured": {"volume": 2.23, "a": 0.121, "c": 0.173}, "volume_above_measured_percent": 13.2}, {"method": "MS2", "program": "VASP 6.6.1", "values": {"volume": 17.05, "a": 2.962, "c": 3.888}, "minus_measured": {"volume": 0.17, "a": -0.009, "c": 0.063}, "volume_above_measured_percent": 1.0}, {"method": "OFR2", "program": "VASP 6.6.1", "values": {"volume": 17.29, "a": 2.983, "c": 3.888}, "minus_measured": {"volume": 0.41, "a": 0.012, "c": 0.063}, "volume_above_measured_percent": 2.4}, {"method": "revTPSS", "program": "VASP 6.6.1", "values": {"volume": 17.12, "a": 2.977, "c": 3.862}, "minus_measured": {"volume": 0.24, "a": 0.006, "c": 0.037}, "volume_above_measured_percent": 1.4}, {"method": "r²SCAN", "program": "our DFT code", "values": {"volume": 17.59, "a": 3.002, "c": 3.906}, "minus_measured": {"volume": 0.71, "a": 0.031, "c": 0.081}, "volume_above_measured_percent": 4.2, "vCPU_hours": 0.061, "longest_run": "Our DFT code, r²SCAN relaxation (2 atoms, 5,808 k-points, 7 steps): 16 s on 4 vCPUs (Intel Xeon)"}, {"method": "r²SCAN", "program": "VASP 6.6.1", "values": {"volume": 17.61, "a": 2.999, "c": 3.917}, "minus_measured": {"volume": 0.73, "a": 0.028, "c": 0.092}, "volume_above_measured_percent": 4.3}, {"method": "r²SCAN+D3", "program": "our DFT code", "values": {"volume": 17.3, "a": 2.984, "c": 3.884}, "minus_measured": {"volume": 0.42, "a": 0.013, "c": 0.059}, "volume_above_measured_percent": 2.5, "vCPU_hours": 0.053, "longest_run": "Our DFT code, r²SCAN+D3 relaxation (2 atoms, 5,808 k-points, 7 steps): 13 s on 4 vCPUs (AMD EPYC)"}, {"method": "r²SCAN+D4", "program": "our DFT code", "values": {"volume": 17.41, "a": 2.991, "c": 3.893}, "minus_measured": {"volume": 0.53, "a": 0.02, "c": 0.068}, "volume_above_measured_percent": 3.2, "vCPU_hours": 0.051, "longest_run": "Our DFT code, r²SCAN+D4 relaxation (2 atoms, 5,808 k-points, 7 steps): 13 s on 4 vCPUs (AMD EPYC)"}, {"method": "r²SCAN+rVV10", "program": "our DFT code", "values": {"volume": 17.31, "a": 2.985, "c": 3.886}, "minus_measured": {"volume": 0.43, "a": 0.014, "c": 0.061}, "volume_above_measured_percent": 2.5, "vCPU_hours": 0.093, "longest_run": "Our DFT code, r²SCAN+rVV10 relaxation (2 atoms, 2,592 k-points, 6 steps): 10 s on 4 vCPUs (AMD EPYC)"}, {"method": "SCAN", "program": "VASP 6.6.1", "values": {"volume": 17.26, "a": 2.958, "c": 3.946}, "minus_measured": {"volume": 0.38, "a": -0.013, "c": 0.121}, "volume_above_measured_percent": 2.3}], "hybrid functionals": [{"method": "B3LYP", "program": "our DFT code", "values": {"volume": 18.72, "a": 3.068, "c": 3.976}, "minus_measured": {"volume": 1.84, "a": 0.097, "c": 0.151}, "volume_above_measured_percent": 10.9, "vCPU_hours": 2.0, "longest_run": "Our DFT code, B3LYP single point (2 atoms, 1,372 k-points, spin-polarised): 3.0 min on 16 vCPUs (AMD EPYC)"}, {"method": "HSE06", "program": "our DFT code", "values": {"volume": 17.53, "a": 3, "c": 3.894}, "minus_measured": {"volume": 0.65, "a": 0.029, "c": 0.069}, "volume_above_measured_percent": 3.8, "vCPU_hours": 0.99, "longest_run": "Our DFT code, HSE06 relaxation (2 atoms, 1,372 k-points, 4 steps): 85 s on 16 vCPUs (AMD EPYC)"}, {"method": "HSE06+D3", "program": "our DFT code", "values": {"volume": 16.71, "a": 2.953, "c": 3.834}, "minus_measured": {"volume": -0.17, "a": -0.018, "c": 0.009}, "volume_above_measured_percent": -1.0, "vCPU_hours": 1.4, "longest_run": "Our DFT code, HSE06+D3 relaxation (2 atoms, 1,372 k-points, 7 steps): 2.5 min on 16 vCPUs (AMD EPYC)"}, {"method": "HSEsol", "program": "our DFT code", "values": {"volume": 16.99, "a": 2.97, "c": 3.854}, "minus_measured": {"volume": 0.11, "a": -0.001, "c": 0.029}, "volume_above_measured_percent": 0.7, "vCPU_hours": 1.3, "longest_run": "Our DFT code, HSEsol relaxation (2 atoms, 1,372 k-points, 5 steps): 1.8 min on 16 vCPUs (AMD EPYC)"}, {"method": "PBE0", "program": "our DFT code", "values": {"volume": 17.55, "a": 3.005, "c": 3.888}, "minus_measured": {"volume": 0.67, "a": 0.034, "c": 0.063}, "volume_above_measured_percent": 4.0, "vCPU_hours": 2.6, "longest_run": "Our DFT code, PBE0 single point (2 atoms, 1,372 k-points, spin-polarised): 3.9 min on 16 vCPUs (AMD EPYC)"}, {"method": "r²SCAN0", "program": "our DFT code", "values": {"volume": 17.32, "a": 2.991, "c": 3.872}, "minus_measured": {"volume": 0.44, "a": 0.02, "c": 0.047}, "volume_above_measured_percent": 2.6, "vCPU_hours": 2.8, "longest_run": "Our DFT code, r²SCAN0 single point (2 atoms, 1,372 k-points, spin-polarised): 3.8 min on 16 vCPUs (Intel Xeon)"}, {"method": "r²SCANh", "program": "our DFT code", "values": {"volume": 17.48, "a": 2.995, "c": 3.898}, "minus_measured": {"volume": 0.6, "a": 0.024, "c": 0.073}, "volume_above_measured_percent": 3.6, "vCPU_hours": 1.8, "longest_run": "Our DFT code, r²SCANh relaxation (2 atoms, 1,372 k-points, 4 steps): 2.4 min on 16 vCPUs (Intel Xeon)"}]}}